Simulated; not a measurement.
{"formula": "V5O9", "space_group": "P-1", "property": "formation and cohesive energy", "units": {"formation energy": "eV per atom", "cohesive energy": "eV per atom"}, "notes": ["A measured enthalpy of formation is usually for about 298 K, and from the elements in their standard states. It includes zero-point motion and the heat that the compound and its elements take up from 0 K, which a calculated formation energy leaves out.", "The measured volume is a single paper's, mostly at room temperature, and other papers' can differ from it by 1 or 2%.", "The starting structure is a measured one from the Crystallography Open Database, with 28 atoms in the primitive cell.", "The ground states with a U are in r²SCAN+U (U = 1 eV on V) and PBE+U (U = 2.4 eV on V).", "Each ground state has the lowest of a few collinear magnetic orders, which needn't be the real crystal's.", "A method without structure_from relaxed the crystal itself. Its time sums all of its runs on this crystal, with any search of magnetic orders. A method with structure_from starts from that ground state, whose runs its time leaves out, and so does one with relaxed_again_from, which then relaxes the crystal by its own method. Runs on elements and free atoms, which many crystals share, are mostly left out too. Machines differ, so like runs' times can differ severalfold. K-points are counted before symmetry."], "notes_on_several_methods": [{"methods": ["LDA", "BLYP", "PBE", "PBEsol", "revPBE", "RPBE", "BEEF-vdW", "optB86b-vdW", "optB88-vdW", "PBE+D3", "rev-vdW-DF2", "revPBE+D3", "rVV10", "vdW-DF-cx", "vdW-DF2", "vdW-DF3-opt2", "LAK", "revTPSS", "r²SCAN", "r²SCAN+D3", "r²SCAN+D4", "r²SCAN+rVV10", "SCAN"], "note": "The ground state's runs didn't search the filling of the open d or f shell, so a state of lower energy, perhaps with a gap, may have been missed."}], "measured": [{"quantity": "enthalpy of formation", "value": -2.512, "conditions": "at 298 K, taken here to be of the form with space group P-1", "source": "quoted by Yang et al., Calphad: Computer Coupling of Phase Diagrams and Thermochemistry, 2015"}, {"quantity": "cohesive energy", "value": 6.09, "conditions": "as an enthalpy, which we made from the first enthalpy of formation above and the elements' measured enthalpies of atomisation at 298 K", "source": "for the elements, McBride et al., NASA Glenn Coefficients for Calculating Thermodynamic Properties of Individual Species, 2002; Cox et al., CODATA Key Values for Thermodynamics, 1989", "remark": "Vibrations, and the free atoms' spin–orbit coupling, usually put such a value below the cohesive energy that is calculated without them, most of all with light or with heavy elements."}], "calculated": {"the local density approximation": [{"method": "LDA", "program": "our DFT code", "notes": ["Its PAW files were made for PBE, and in tests two programs' LDA formation energies typically differed by 0.01 eV per atom, and by 0.02 in oxides."], "values": {"formation energy": -2.685}, "minus_measured": {"formation energy": -0.173}, "volume_above_measured_percent": -7.4, "magnetic_order": "ferromagnetic", "vCPU_hours": 79, "longest_run": "Our DFT code, LDA relaxation (28 atoms, 168 k-points, spin-polarised, 23 steps): 53 min on 32 vCPUs (AMD EPYC)"}], "GGAs": [{"method": "BLYP", "program": "our DFT code", "values": {"formation energy": -2.479}, "minus_measured": {"formation energy": 0.033}, "volume_above_measured_percent": 5.0, "magnetic_order": "ferromagnetic", "vCPU_hours": 41, "longest_run": "Our DFT code, BLYP relaxation (56 atoms, 80 k-points, spin-polarised, 14 steps): 12 min on 16 vCPUs (AMD EPYC)"}, {"method": "PBE", "program": "VASP 6.6.1", "values": {"formation energy": -2.347}, "minus_measured": {"formation energy": 0.165}, "volume_above_measured_percent": 1.8, "magnetic_order": "ferromagnetic"}, {"method": "PBE", "program": "our DFT code", "values": {"formation energy": -2.342}, "minus_measured": {"formation energy": 0.17}, "volume_above_measured_percent": 1.8, "magnetic_order": "ferromagnetic", "vCPU_hours": 44, "longest_run": "Our DFT code, PBE relaxation (56 atoms, 80 k-points, spin-polarised, 16 steps): 17 min on 16 vCPUs (AMD EPYC)"}, {"method": "PBEsol", "program": "our DFT code", "values": {"formation energy": -2.419}, "minus_measured": {"formation energy": 0.093}, "volume_above_measured_percent": -1.9, "magnetic_order": "ferromagnetic", "vCPU_hours": 45, "longest_run": "Our DFT code, PBEsol single point, with its SCF unconverged (56 atoms, 48 k-points, spin-polarised, light settings): 13 min on 16 vCPUs (Intel Xeon)"}, {"method": "PBEsol", "program": "VASP 6.6.1", "values": {"formation energy": -2.429}, "minus_measured": {"formation energy": 0.083}, "volume_above_measured_percent": -1.8, "magnetic_order": "ferromagnetic"}, {"method": "revPBE", "program": "our DFT code", "values": {"formation energy": -2.191}, "minus_measured": {"formation energy": 0.321}, "volume_above_measured_percent": 3.8, "magnetic_order": "ferromagnetic", "vCPU_hours": 23, "longest_run": "Our DFT code, revPBE single point (56 atoms, 40 k-points, spin-polarised, light settings): 9.0 min on 16 vCPUs (AMD EPYC)"}, {"method": "RPBE", "program": "our DFT code", "values": {"formation energy": -2.182}, "minus_measured": {"formation energy": 0.33}, "volume_above_measured_percent": 4.6, "magnetic_order": "ferromagnetic", "vCPU_hours": 35, "longest_run": "Our DFT code, RPBE single point (56 atoms, 40 k-points, spin-polarised, light settings): 15 min on 16 vCPUs (Intel Xeon)"}], "GGAs with dispersion forces": [{"method": "BEEF-vdW", "program": "VASP 6.6.1", "values": {"formation energy": -2.352}, "minus_measured": {"formation energy": 0.16}, "volume_above_measured_percent": 3.2, "magnetic_order": "ferromagnetic"}, {"method": "optB86b-vdW", "program": "VASP 6.6.1", "values": {"formation energy": -2.535}, "minus_measured": {"formation energy": -0.023}, "volume_above_measured_percent": -0.2, "magnetic_order": "ferromagnetic"}, {"method": "optB88-vdW", "program": "VASP 6.6.1", "values": {"formation energy": -2.625}, "minus_measured": {"formation energy": -0.113}, "volume_above_measured_percent": 0.8, "magnetic_order": "ferromagnetic"}, {"method": "PBE+D3", "program": "our DFT code", "values": {"formation energy": -2.34}, "minus_measured": {"formation energy": 0.172}, "volume_above_measured_percent": -0.3, "magnetic_order": "ferromagnetic", "vCPU_hours": 35, "longest_run": "Our DFT code, PBE+D3 relaxation (56 atoms, 80 k-points, spin-polarised, 13 steps): 11 min on 16 vCPUs (AMD EPYC)"}, {"method": "rev-vdW-DF2", "program": "VASP 6.6.1", "values": {"formation energy": -2.521}, "minus_measured": {"formation energy": -0.009}, "volume_above_measured_percent": 0.0, "magnetic_order": "ferromagnetic"}, {"method": "revPBE+D3", "program": "our DFT code", "values": {"formation energy": -2.199}, "minus_measured": {"formation energy": 0.313}, "volume_above_measured_percent": -0.5, "magnetic_order": "ferromagnetic", "vCPU_hours": 34, "longest_run": "Our DFT code, revPBE+D3 relaxation (56 atoms, 80 k-points, spin-polarised, 22 steps): 22 min on 16 vCPUs (AMD EPYC)"}, {"method": "rVV10", "program": "VASP 6.6.1", "values": {"formation energy": -2.551}, "minus_measured": {"formation energy": -0.039}, "volume_above_measured_percent": 2.9, "magnetic_order": "ferromagnetic"}, {"method": "vdW-DF-cx", "program": "VASP 6.6.1", "values": {"formation energy": -2.475}, "minus_measured": {"formation energy": 0.037}, "volume_above_measured_percent": -1.2, "magnetic_order": "ferromagnetic"}, {"method": "vdW-DF2", "program": "VASP 6.6.1", "values": {"formation energy": -2.677}, "minus_measured": {"formation energy": -0.165}, "volume_above_measured_percent": 6.9, "magnetic_order": "ferromagnetic"}, {"method": "vdW-DF3-opt2", "program": "VASP 6.6.1", "values": {"formation energy": -2.556}, "minus_measured": {"formation energy": -0.044}, "volume_above_measured_percent": -0.5, "magnetic_order": "ferromagnetic"}], "meta-GGAs": [{"method": "LAK", "program": "VASP 6.6.1", "values": {"formation energy": -2.726}, "minus_measured": {"formation energy": -0.214}, "volume_above_measured_percent": 3.2, "magnetic_order": "ferromagnetic", "notes_on_the_results": {"notes": ["Its formation energy is from bcc V (space group Im-3m, antiferromagnetic in LAK, unlike the real metal) and O₂ molecules."]}}, {"method": "revTPSS", "program": "VASP 6.6.1", "notes": ["In our tests this functional took one or more elements, which it isn't run on, to energies that seem too low by over 0.1 eV per atom. A compound could do the same."], "values": {"formation energy": -2.373}, "minus_measured": {"formation energy": 0.139}, "volume_above_measured_percent": 0.3, "magnetic_order": "ferromagnetic"}, {"method": "r²SCAN", "program": "our DFT code", "values": {"formation energy": -2.67, "cohesive energy": 6.16}, "minus_measured": {"formation energy": -0.158, "cohesive energy": 0.07}, "volume_above_measured_percent": -0.2, "magnetic_order": "ferromagnetic", "vCPU_hours": 15, "H100_GPU_hours": 0.0078, "longest_run": "Our DFT code, r²SCAN single point (56 atoms, 40 k-points, spin-polarised, light settings): 9.2 min on 4 vCPUs (AMD EPYC 7R43)"}, {"method": "r²SCAN", "program": "VASP 6.6.1", "values": {"formation energy": -2.687, "cohesive energy": 6.15}, "minus_measured": {"formation energy": -0.175, "cohesive energy": 0.06}, "volume_above_measured_percent": -0.1, "magnetic_order": "ferromagnetic"}, {"method": "r²SCAN+D3", "program": "our DFT code", "values": {"formation energy": -2.671}, "minus_measured": {"formation energy": -0.159}, "volume_above_measured_percent": -1.1, "magnetic_order": "ferromagnetic", "vCPU_hours": 16, "longest_run": "Our DFT code, r²SCAN+D3 single point (28 atoms, 378 k-points, spin-polarised): 6.3 min on 16 vCPUs (AMD EPYC)"}, {"method": "r²SCAN+D4", "program": "our DFT code", "values": {"formation energy": -2.719}, "minus_measured": {"formation energy": -0.207}, "volume_above_measured_percent": -0.9, "magnetic_order": "ferromagnetic", "vCPU_hours": 21, "longest_run": "Our DFT code, r²SCAN+D4 single point with band energies (28 atoms, 378 k-points, bands at 202 k-points, spin-polarised): 8.5 min on 16 vCPUs (Intel Xeon)"}, {"method": "r²SCAN+rVV10", "program": "our DFT code", "values": {"formation energy": -2.721, "cohesive energy": 6.31}, "minus_measured": {"formation energy": -0.209, "cohesive energy": 0.22}, "volume_above_measured_percent": -0.9, "magnetic_order": "ferromagnetic", "vCPU_hours": 15, "longest_run": "Our DFT code, r²SCAN+rVV10 relaxation (28 atoms, 140 k-points, spin-polarised, 9 steps): 8.1 min on 16 vCPUs (Intel Xeon)"}, {"method": "SCAN", "program": "VASP 6.6.1", "values": {"formation energy": -2.706}, "minus_measured": {"formation energy": -0.194}, "volume_above_measured_percent": -0.2, "magnetic_order": "ferromagnetic, undecided", "notes_on_the_results": {"notes": ["Its formation energy is from bcc V (space group Im-3m, ferromagnetic in SCAN, unlike the real metal) and O₂ molecules."]}}], "functionals with a Hubbard U": [{"method": "PBE+U", "program": "our DFT code", "is_fitted_to_such_measurements": true, "notes": ["The reference energies of O₂, F₂, Cl₂ and each metal with a U, and most values of U, were fitted to measured formation enthalpies, which may have included this crystal's."], "values": {"formation energy": -2.471}, "minus_measured": {"formation energy": 0.041}, "volume_above_measured_percent": 4.8, "magnetic_order": "ferromagnetic", "vCPU_hours": 28, "longest_run": "Our DFT code, PBE+U relaxation (112 atoms, 45 k-points, spin-polarised, 2 steps): 12 min on 16 vCPUs (Intel Xeon)", "notes_on_the_results": {"notes": ["Its relaxed structure has 56 atoms in the primitive cell, where the starting one has 28."]}}, {"method": "r²SCAN+U", "program": "our DFT code", "is_fitted_to_such_measurements": true, "notes": ["The reference energies of O₂, F₂, Cl₂ and each metal with a U, and most values of U, were fitted to measured formation enthalpies, which may have included this crystal's."], "values": {"formation energy": -2.495}, "minus_measured": {"formation energy": 0.017}, "volume_above_measured_percent": 1.4, "magnetic_order": "ferromagnetic", "vCPU_hours": 28, "H100_GPU_hours": 0.017, "longest_run": "Our DFT code, r²SCAN+U single point (56 atoms, 40 k-points, spin-polarised, light settings): 12 min on 4 vCPUs (Intel Xeon Platinum 8259CL)"}], "hybrid functionals": [{"method": "HSE06", "program": "our DFT code", "values": {"formation energy": -2.654}, "minus_measured": {"formation energy": -0.142}, "volume_above_measured_percent": 1.3, "magnetic_order": "ferromagnetic, undecided", "vCPU_hours": 127, "H100_GPU_hours": 0.053, "longest_run": "Our DFT code, HSE06 single point (56 atoms, 12 k-points, spin-polarised): 97 min on 32 vCPUs (Intel Xeon)", "notes_on_the_results": {"notes": ["Its formation energy is from bcc V (space group Im-3m, ferromagnetic in the lowest state that our search found in HSE06, unlike the real metal; the moments lower it by about 35 meV per atom) and O₂ molecules."]}}, {"method": "HSE06+D3", "program": "our DFT code", "values": {"formation energy": -2.602}, "minus_measured": {"formation energy": -0.09}, "volume_above_measured_percent": -1.0, "magnetic_order": "ferromagnetic, undecided", "vCPU_hours": 62, "longest_run": "Our DFT code, HSE06+D3 single point (56 atoms, 12 k-points, spin-polarised): 27 min on 32 vCPUs (Intel Xeon)", "notes_on_the_results": {"notes": ["Its formation energy is from bcc V (space group Im-3m, ferromagnetic in the lowest state that our search found in HSE06+D3, unlike the real metal; the moments lower it by about 35 meV per atom) and O₂ molecules."]}}, {"method": "HSEsol", "program": "our DFT code", "values": {"formation energy": -2.706}, "minus_measured": {"formation energy": -0.194}, "volume_above_measured_percent": -1.3, "magnetic_order": "ferromagnetic, undecided", "vCPU_hours": 365, "H100_GPU_hours": 0.048, "longest_run": "Our DFT code, HSEsol relaxation (56 atoms, 12 k-points, spin-polarised, 14 steps): 3.4 h on 32 vCPUs (Intel Xeon)", "notes_on_the_results": {"notes": ["Its formation energy is from bcc V (space group Im-3m, ferromagnetic in the lowest state that our search found in HSEsol, unlike the real metal) and O₂ molecules."]}}, {"method": "r²SCAN0", "program": "our DFT code", "values": {"formation energy": -2.928}, "minus_measured": {"formation energy": -0.416}, "volume_above_measured_percent": 0.3, "magnetic_order": "ferromagnetic, undecided", "vCPU_hours": 114, "H100_GPU_hours": 0.048, "longest_run": "Our DFT code, r²SCAN0 single point (28 atoms, 24 k-points, spin-polarised): 38 min on 16 vCPUs (AMD EPYC)", "notes_on_the_results": {"notes": ["Its formation energy is from bcc V (space group Im-3m, ferromagnetic in the lowest state that our search found in r²SCAN0, unlike the real metal) and O₂ molecules."]}}]}, "without_a_value": [{"methods": ["AM05 in VASP"], "why": "It ran, and gave no value of this that we count. Its report says: Elemental O couldn't be calculated in AM05, so there is no formation energy."}, {"methods": ["r²SCAN in ABINIT", "MS2 in VASP"], "why": "It gave no result. It was stopped before it finished."}, {"methods": ["r²SCAN-L in VASP"], "why": "Our set-up doesn't run it."}, {"methods": ["OFR2 in VASP"], "why": "Our set-up doesn't run it."}]}